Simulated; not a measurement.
{"formula": "KPb2Cl5", "space_group": "P2_1/c", "property": "cell", "units": {"volume": "Å³ per atom", "a": "Å", "b": "Å", "c": "Å", "β": "degrees"}, "notes": ["The measured volume is a single paper's, mostly at room temperature, and other papers' can differ from it by 1 or 2%.", "A calculated cell leaves out zero-point and thermal expansion, unless its method names them.", "The starting structure is a measured one from the Crystallography Open Database, with 32 atoms in the primitive cell.", "The measured cell has been carried to the calculated one's setting, which needn't be its paper's.", "A method without structure_from relaxed the crystal itself. Its time sums all of its runs on this crystal, with any search of magnetic orders. A method with structure_from starts from that ground state, whose runs its time leaves out, and so does one with relaxed_again_from, which then relaxes the crystal by its own method. Runs on elements and free atoms, which many crystals share, are mostly left out too. Machines differ, so like runs' times can differ severalfold. K-points are counted before symmetry."], "caution": "Some of these results are doubtful; see the notes after them.", "measured": [{"quantity": "volume", "value": 27.45, "conditions": "at an unlisted temperature", "source": "Schlüter et al., Neues Jahrbuch für Mineralogie - Abhandlungen Journal of Mineralogy and Geochemistry, 2005; COD 9015965"}, {"quantity": "a", "value": 8.864, "conditions": "at an unlisted temperature", "source": "Schlüter et al., Neues Jahrbuch für Mineralogie - Abhandlungen Journal of Mineralogy and Geochemistry, 2005; COD 9015965"}, {"quantity": "b", "value": 7.932, "conditions": "at an unlisted temperature", "source": "Schlüter et al., Neues Jahrbuch für Mineralogie - Abhandlungen Journal of Mineralogy and Geochemistry, 2005; COD 9015965"}, {"quantity": "c", "value": 12.491, "conditions": "at an unlisted temperature", "source": "Schlüter et al., Neues Jahrbuch für Mineralogie - Abhandlungen Journal of Mineralogy and Geochemistry, 2005; COD 9015965"}, {"quantity": "β", "value": 90.15, "conditions": "at an unlisted temperature", "source": "Schlüter et al., Neues Jahrbuch für Mineralogie - Abhandlungen Journal of Mineralogy and Geochemistry, 2005; COD 9015965"}], "calculated": {"the local density approximation": [{"method": "LDA", "program": "our DFT code", "values": {"volume": 25.2, "a": 8.621, "b": 7.688, "c": 12.169, "β": 89.95}, "minus_measured": {"volume": -2.25, "a": -0.243, "b": -0.244, "c": -0.322, "β": -0.2}, "volume_above_measured_percent": -8.2, "vCPU_hours": 1.5, "longest_run": "Our DFT code, LDA single point (32 atoms, 12 k-points, spin-polarised): 2.7 min on 4 vCPUs (Intel Xeon)"}], "GGAs": [{"method": "AM05", "program": "VASP 6.6.1", "caution": "Some of these results are doubtful; see the notes after them.", "values": {"volume": 28.14, "a": 8.854, "b": 8.067, "c": 12.609, "β": 90.19}, "minus_measured": {"volume": 0.69, "a": -0.01, "b": 0.135, "c": 0.118, "β": 0.04}, "volume_above_measured_percent": 2.5}, {"method": "BLYP", "program": "our DFT code", "values": {"volume": 35.23}, "minus_measured": {"volume": 7.78}, "volume_above_measured_percent": 28.4, "vCPU_hours": 2.6, "longest_run": "Our DFT code, BLYP relaxation (32 atoms, 12 k-points, 25 steps): 3.7 min on 16 vCPUs (Intel Xeon)"}, {"method": "PBE", "program": "our DFT code", "caution": "Some of these results are doubtful; see the notes after them.", "values": {"volume": 29.31, "a": 8.956, "b": 8.219, "c": 12.744, "β": 90.36}, "minus_measured": {"volume": 1.86, "a": 0.092, "b": 0.287, "c": 0.253, "β": 0.21}, "volume_above_measured_percent": 6.8, "vCPU_hours": 1.7, "longest_run": "Our DFT code, PBE relaxation (32 atoms, 12 k-points, 12 steps): 1.9 min on 16 vCPUs (Intel Xeon)"}, {"method": "PBE", "program": "VASP 6.6.1", "caution": "Some of these results are doubtful; see the notes after them.", "values": {"volume": 29.32, "a": 8.955, "b": 8.222, "c": 12.743, "β": 90.37}, "minus_measured": {"volume": 1.87, "a": 0.091, "b": 0.29, "c": 0.252, "β": 0.22}, "volume_above_measured_percent": 6.8}, {"method": "PBEsol", "program": "our DFT code", "caution": "Some of these results are doubtful; see the notes after them.", "values": {"volume": 26.81, "a": 8.773, "b": 7.854, "c": 12.451, "β": 89.96}, "minus_measured": {"volume": -0.64, "a": -0.091, "b": -0.078, "c": -0.04, "β": -0.19}, "volume_above_measured_percent": -2.3, "vCPU_hours": 1.5, "longest_run": "Our DFT code, PBEsol single point (32 atoms, 12 k-points, spin-polarised): 2.7 min on 4 vCPUs (Intel Xeon)"}, {"method": "PBEsol", "program": "VASP 6.6.1", "caution": "Some of these results are doubtful; see the notes after them.", "values": {"volume": 26.82, "a": 8.773, "b": 7.856, "c": 12.454, "β": 89.96}, "minus_measured": {"volume": -0.63, "a": -0.091, "b": -0.076, "c": -0.037, "β": -0.19}, "volume_above_measured_percent": -2.3}, {"method": "revPBE", "program": "our DFT code", "values": {"volume": 36.29}, "minus_measured": {"volume": 8.84}, "volume_above_measured_percent": 32.2, "vCPU_hours": 2.0, "longest_run": "Our DFT code, revPBE relaxation (32 atoms, 12 k-points, 23 steps): 2.4 min on 16 vCPUs (Intel Xeon)"}, {"method": "RPBE", "program": "our DFT code", "values": {"volume": 36.85}, "minus_measured": {"volume": 9.4}, "volume_above_measured_percent": 34.3, "vCPU_hours": 2.6, "longest_run": "Our DFT code, RPBE relaxation (32 atoms, 12 k-points, 24 steps): 3.5 min on 16 vCPUs (Intel Xeon)"}], "GGAs with dispersion forces": [{"method": "BEEF-vdW", "program": "VASP 6.6.1", "values": {"volume": 30.34, "a": 9.048, "b": 8.355, "c": 12.841, "β": 90.56}, "minus_measured": {"volume": 2.89, "a": 0.184, "b": 0.423, "c": 0.35, "β": 0.41}, "volume_above_measured_percent": 10.5}, {"method": "optB86b-vdW", "program": "VASP 6.6.1", "caution": "Some of these results are doubtful; see the notes after them.", "values": {"volume": 27.11, "a": 8.827, "b": 7.892, "c": 12.455, "β": 90.03}, "minus_measured": {"volume": -0.34, "a": -0.037, "b": -0.04, "c": -0.036, "β": -0.12}, "volume_above_measured_percent": -1.2}, {"method": "optB88-vdW", "program": "VASP 6.6.1", "caution": "Some of these results are doubtful; see the notes after them.", "values": {"volume": 27.46, "a": 8.844, "b": 7.932, "c": 12.525, "β": 90.03}, "minus_measured": {"volume": 0.01, "a": -0.02, "b": 0.0, "c": 0.034, "β": -0.12}, "volume_above_measured_percent": 0.1}, {"method": "PBE+D3", "program": "our DFT code", "caution": "Some of these results are doubtful; see the notes after them.", "values": {"volume": 27.36, "a": 8.837, "b": 7.911, "c": 12.524, "β": 90.01}, "minus_measured": {"volume": -0.09, "a": -0.027, "b": -0.021, "c": 0.033, "β": -0.14}, "volume_above_measured_percent": -0.3, "vCPU_hours": 1.3, "longest_run": "Our DFT code, PBE+D3 single point (32 atoms, 12 k-points, spin-polarised): 87 s on 4 vCPUs (Intel Xeon)"}, {"method": "rev-vdW-DF2", "program": "VASP 6.6.1", "caution": "Some of these results are doubtful; see the notes after them.", "values": {"volume": 27.3, "a": 8.832, "b": 7.914, "c": 12.5, "β": 90.03}, "minus_measured": {"volume": -0.15, "a": -0.032, "b": -0.018, "c": 0.009, "β": -0.12}, "volume_above_measured_percent": -0.5}, {"method": "revPBE+D3", "program": "our DFT code", "caution": "Some of these results are doubtful; see the notes after them.", "values": {"volume": 27.51, "a": 8.886, "b": 7.911, "c": 12.521, "β": 90.04}, "minus_measured": {"volume": 0.06, "a": 0.022, "b": -0.021, "c": 0.03, "β": -0.11}, "volume_above_measured_percent": 0.2, "vCPU_hours": 1.9, "longest_run": "Our DFT code, revPBE+D3 relaxation (32 atoms, 12 k-points, 9 steps): 2.9 min on 16 vCPUs (Intel Xeon)"}, {"method": "rVV10", "program": "VASP 6.6.1", "values": {"volume": 27.62, "a": 8.859, "b": 7.935, "c": 12.573, "β": 89.97}, "minus_measured": {"volume": 0.17, "a": -0.005, "b": 0.003, "c": 0.082, "β": -0.18}, "volume_above_measured_percent": 0.6}, {"method": "vdW-DF-cx", "program": "VASP 6.6.1", "caution": "Some of these results are doubtful; see the notes after them.", "values": {"volume": 26.93, "a": 8.829, "b": 7.862, "c": 12.416, "β": 90.03}, "minus_measured": {"volume": -0.52, "a": -0.035, "b": -0.07, "c": -0.075, "β": -0.12}, "volume_above_measured_percent": -1.9}, {"method": "vdW-DF2", "program": "VASP 6.6.1", "values": {"volume": 29.84, "a": 9.017, "b": 8.195, "c": 12.923, "β": 90.05}, "minus_measured": {"volume": 2.39, "a": 0.153, "b": 0.263, "c": 0.432, "β": -0.1}, "volume_above_measured_percent": 8.7}, {"method": "vdW-DF3-opt2", "program": "VASP 6.6.1", "caution": "Some of these results are doubtful; see the notes after them.", "values": {"volume": 26.96, "a": 8.804, "b": 7.876, "c": 12.441, "β": 90.03}, "minus_measured": {"volume": -0.49, "a": -0.06, "b": -0.056, "c": -0.05, "β": -0.12}, "volume_above_measured_percent": -1.8}], "meta-GGAs": [{"method": "LAK", "program": "VASP 6.6.1", "values": {"volume": 28.47, "a": 8.904, "b": 8.046, "c": 12.715, "β": 90.04}, "minus_measured": {"volume": 1.02, "a": 0.04, "b": 0.114, "c": 0.224, "β": -0.11}, "volume_above_measured_percent": 3.7}, {"method": "MS2", "program": "VASP 6.6.1", "caution": "Some of these results are doubtful; see the notes after them.", "values": {"volume": 27.55, "a": 8.827, "b": 7.961, "c": 12.546, "β": 90.01}, "minus_measured": {"volume": 0.1, "a": -0.037, "b": 0.029, "c": 0.055, "β": -0.14}, "volume_above_measured_percent": 0.4}, {"method": "revTPSS", "program": "VASP 6.6.1", "caution": "Some of these results are doubtful; see the notes after them.", "values": {"volume": 27.92, "a": 8.903, "b": 7.95, "c": 12.625, "β": 89.95}, "minus_measured": {"volume": 0.47, "a": 0.039, "b": 0.018, "c": 0.134, "β": -0.2}, "volume_above_measured_percent": 1.7}, {"method": "r²SCAN", "program": "our DFT code", "caution": "Some of these results are doubtful; see the notes after them.", "values": {"volume": 27.81, "a": 8.863, "b": 7.992, "c": 12.565, "β": 90.04}, "minus_measured": {"volume": 0.36, "a": -0.001, "b": 0.06, "c": 0.074, "β": -0.11}, "volume_above_measured_percent": 1.3, "vCPU_hours": 2.7, "longest_run": "Our DFT code, r²SCAN relaxation (32 atoms, 12 k-points, 8 steps): 4.0 min on 16 vCPUs (Intel Xeon)"}, {"method": "r²SCAN", "program": "VASP 6.6.1", "caution": "Some of these results are doubtful; see the notes after them.", "values": {"volume": 27.79, "a": 8.86, "b": 7.987, "c": 12.566, "β": 90.03}, "minus_measured": {"volume": 0.34, "a": -0.004, "b": 0.055, "c": 0.075, "β": -0.12}, "volume_above_measured_percent": 1.3}, {"method": "r²SCAN", "program": "ABINIT 10.8.3", "caution": "Some of these results are doubtful; see the notes after them.", "values": {"volume": 27.88, "a": 8.88, "b": 7.989, "c": 12.574, "β": 89.91}, "minus_measured": {"volume": 0.43, "a": 0.016, "b": 0.057, "c": 0.083, "β": -0.24}, "volume_above_measured_percent": 1.6}, {"method": "r²SCAN+D3", "program": "our DFT code", "caution": "Some of these results are doubtful; see the notes after them.", "values": {"volume": 27.09, "a": 8.814, "b": 7.899, "c": 12.452, "β": 89.99}, "minus_measured": {"volume": -0.36, "a": -0.05, "b": -0.033, "c": -0.039, "β": -0.16}, "volume_above_measured_percent": -1.3, "vCPU_hours": 2.4, "longest_run": "Our DFT code, r²SCAN+D3 single point (32 atoms, 12 k-points, spin-polarised): 83 s on 16 vCPUs (Intel Xeon)"}, {"method": "r²SCAN+D4", "program": "our DFT code", "caution": "Some of these results are doubtful; see the notes after them.", "values": {"volume": 27.33, "a": 8.833, "b": 7.927, "c": 12.49, "β": 89.99}, "minus_measured": {"volume": -0.12, "a": -0.031, "b": -0.005, "c": -0.001, "β": -0.16}, "volume_above_measured_percent": -0.4, "vCPU_hours": 1.8, "longest_run": "Our DFT code, r²SCAN+D4 single point with band energies (32 atoms, 12 k-points, bands at 58 k-points): 95 s on 16 vCPUs (Intel Xeon)"}, {"method": "r²SCAN+rVV10", "program": "our DFT code", "caution": "Some of these results are doubtful; see the notes after them.", "values": {"volume": 26.89, "a": 8.81, "b": 7.871, "c": 12.409, "β": 89.98}, "minus_measured": {"volume": -0.56, "a": -0.054, "b": -0.061, "c": -0.082, "β": -0.17}, "volume_above_measured_percent": -2.0, "vCPU_hours": 1.1, "H100_GPU_hours": 0.0057, "longest_run": "Our DFT code, r²SCAN+rVV10 single point (32 atoms, 12 k-points, spin-polarised): 1.8 min on 4 vCPUs (Intel Xeon 6975P-C)"}, {"method": "r²SCAN-L", "program": "VASP 6.6.1", "caution": "Some of these results are doubtful; see the notes after them.", "values": {"volume": 27.61, "a": 8.843, "b": 7.962, "c": 12.548, "β": 89.99}, "minus_measured": {"volume": 0.16, "a": -0.021, "b": 0.03, "c": 0.057, "β": -0.16}, "volume_above_measured_percent": 0.6}, {"method": "SCAN", "program": "VASP 6.6.1", "caution": "Some of these results are doubtful; see the notes after them.", "values": {"volume": 27.38, "a": 8.828, "b": 7.963, "c": 12.465, "β": 89.81}, "minus_measured": {"volume": -0.07, "a": -0.036, "b": 0.031, "c": -0.026, "β": -0.34}, "volume_above_measured_percent": -0.2}], "hybrid functionals": [{"method": "B3LYP", "program": "our DFT code", "values": {"volume": 33.36}, "minus_measured": {"volume": 5.91}, "volume_above_measured_percent": 21.5, "vCPU_hours": 16, "longest_run": "Our DFT code, B3LYP relaxation (32 atoms, 4 k-points, 21 steps): 38 min on 16 vCPUs (AMD EPYC)"}, {"method": "HSE06", "program": "our DFT code", "caution": "Some of these results are doubtful; see the notes after them.", "values": {"volume": 28.71, "a": 8.906, "b": 8.146, "c": 12.665, "β": 90.33}, "minus_measured": {"volume": 1.26, "a": 0.042, "b": 0.214, "c": 0.174, "β": 0.18}, "volume_above_measured_percent": 4.6, "vCPU_hours": 11, "longest_run": "Our DFT code, HSE06 relaxation (32 atoms, 4 k-points, 10 steps): 20 min on 16 vCPUs (Intel Xeon)"}, {"method": "HSE06", "program": "VASP 6.6.1", "caution": "Some of these results are doubtful; see the notes after them.", "values": {"volume": 28.48, "a": 8.889, "b": 8.099, "c": 12.657, "β": 90.21}, "minus_measured": {"volume": 1.03, "a": 0.025, "b": 0.167, "c": 0.166, "β": 0.06}, "volume_above_measured_percent": 3.8}, {"method": "HSE06+D3", "program": "our DFT code", "caution": "Some of these results are doubtful; see the notes after them.", "values": {"volume": 26.59, "a": 8.765, "b": 7.835, "c": 12.39, "β": 89.99}, "minus_measured": {"volume": -0.86, "a": -0.099, "b": -0.097, "c": -0.101, "β": -0.16}, "volume_above_measured_percent": -3.1, "vCPU_hours": 7.1, "H100_GPU_hours": 0.0041, "longest_run": "Our DFT code, HSE06+D3 relaxation (32 atoms, 4 k-points, 5 steps): 17 min on 16 vCPUs (Intel Xeon)"}, {"method": "HSEsol", "program": "our DFT code", "caution": "Some of these results are doubtful; see the notes after them.", "values": {"volume": 26.87, "a": 8.771, "b": 7.875, "c": 12.449, "β": 89.98}, "minus_measured": {"volume": -0.58, "a": -0.093, "b": -0.057, "c": -0.042, "β": -0.17}, "volume_above_measured_percent": -2.1, "vCPU_hours": 10, "longest_run": "Our DFT code, HSEsol relaxation (32 atoms, 4 k-points, 8 steps): 22 min on 16 vCPUs (AMD EPYC)"}, {"method": "PBE0", "program": "our DFT code", "caution": "Some of these results are doubtful; see the notes after them.", "values": {"volume": 28.57, "a": 8.894, "b": 8.121, "c": 12.657, "β": 90.22}, "minus_measured": {"volume": 1.12, "a": 0.03, "b": 0.189, "c": 0.166, "β": 0.07}, "volume_above_measured_percent": 4.1, "vCPU_hours": 12, "longest_run": "Our DFT code, PBE0 relaxation (32 atoms, 4 k-points, 8 steps): 27 min on 16 vCPUs (AMD EPYC)"}, {"method": "r²SCAN0", "program": "our DFT code", "caution": "Some of these results are doubtful; see the notes after them.", "values": {"volume": 27.7, "a": 8.843, "b": 7.994, "c": 12.541, "β": 90.06}, "minus_measured": {"volume": 0.25, "a": -0.021, "b": 0.062, "c": 0.05, "β": -0.09}, "volume_above_measured_percent": 0.9, "vCPU_hours": 7.1, "longest_run": "Our DFT code, r²SCAN0 relaxation (32 atoms, 4 k-points, 5 steps): 12 min on 16 vCPUs (AMD EPYC)"}, {"method": "r²SCANh", "program": "our DFT code", "caution": "Some of these results are doubtful; see the notes after them.", "values": {"volume": 27.75, "a": 8.856, "b": 7.984, "c": 12.557, "β": 90.04}, "minus_measured": {"volume": 0.3, "a": -0.008, "b": 0.052, "c": 0.066, "β": -0.11}, "volume_above_measured_percent": 1.1, "vCPU_hours": 5.8, "longest_run": "Our DFT code, r²SCANh relaxation (32 atoms, 4 k-points, 4 steps): 8.2 min on 16 vCPUs (AMD EPYC)"}]}, "without_a_value": [{"methods": ["OFR2 in VASP"], "why": "Our set-up doesn't run it."}], "notes_on_the_results": {"notes_on_several_methods": [{"methods": ["AM05", "PBE", "PBEsol", "optB86b-vdW", "optB88-vdW", "PBE+D3", "rev-vdW-DF2", "revPBE+D3", "vdW-DF-cx", "vdW-DF3-opt2", "MS2", "revTPSS", "r²SCAN", "r²SCAN+D3", "r²SCAN+D4", "r²SCAN+rVV10", "r²SCAN-L", "SCAN", "HSE06", "HSE06+D3", "HSEsol", "PBE0", "r²SCAN0", "r²SCANh"], "note": "Its relaxation moved far from the starting structure, so its bonding may differ from the real crystal's."}, {"methods": ["BLYP", "revPBE", "RPBE", "B3LYP"], "note": "Its relaxed structure has space group Pbam."}]}}